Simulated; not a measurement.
{"formula": "GdPt", "space_group": "Pnma", "property": "cell", "units": {"volume": "Å³ per atom", "a": "Å", "b": "Å", "c": "Å"}, "notes": ["The measured volume is a single paper's, mostly at room temperature, and other papers' can differ from it by 1 or 2%.", "A calculated cell leaves out zero-point and thermal expansion, unless its method names them.", "The starting structure is a measured one from the Crystallography Open Database, with 8 atoms in the primitive cell.", "Each ground state has the lowest of a few collinear magnetic orders, which needn't be the real crystal's.", "A method without structure_from relaxed the crystal itself. Its time sums all of its runs on this crystal, with any search of magnetic orders. A method with structure_from starts from that ground state, whose runs its time leaves out, and so does one with relaxed_again_from, which then relaxes the crystal by its own method. Runs on elements and free atoms, which many crystals share, are mostly left out too. Machines differ, so like runs' times can differ severalfold. K-points are counted before symmetry."], "measured": [{"quantity": "volume", "value": 22.25, "conditions": "at an unlisted temperature", "source": "Acta Crystallographica 14, 946, 1961; COD 2310168"}, {"quantity": "a", "value": 7.164, "conditions": "at an unlisted temperature", "source": "Acta Crystallographica 14, 946, 1961; COD 2310168"}, {"quantity": "b", "value": 4.458, "conditions": "at an unlisted temperature", "source": "Acta Crystallographica 14, 946, 1961; COD 2310168"}, {"quantity": "c", "value": 5.574, "conditions": "at an unlisted temperature", "source": "Acta Crystallographica 14, 946, 1961; COD 2310168"}], "calculated": {"learned potentials": [{"method": "MACE-MPA-0 (a learned potential that was trained on PBE), at its own relaxed structure and not DFT's", "program": "UPET 0.3.1; MACE 0.3.16; ASE 3.30", "calculation": "a look by learned potentials", "values": {"volume": 22.94}, "minus_measured": {"volume": 0.69}, "vCPU_hours": 0.22, "longest_run": "The learned potentials MACE-MPA-0, PET-OMat and PET-OMATPES, relaxation in each (36 atoms): 36 s on 4 vCPUs (AMD EPYC)", "time_is_shared_with": ["PET-OMATPES", "PET-OMat"]}, {"method": "PET-OMat (a learned potential that was trained on PBE), at its own relaxed structure and not DFT's", "program": "UPET 0.3.1; MACE 0.3.16; ASE 3.30", "calculation": "a look by learned potentials", "values": {"volume": 23.07}, "minus_measured": {"volume": 0.82}, "vCPU_hours": 0.22, "longest_run": "The learned potentials MACE-MPA-0, PET-OMat and PET-OMATPES, relaxation in each (36 atoms): 36 s on 4 vCPUs (AMD EPYC)", "time_is_shared_with": ["PET-OMATPES", "MACE-MPA-0"]}, {"method": "PET-OMATPES (a learned potential that was trained on r²SCAN), at its own relaxed structure and not DFT's", "program": "UPET 0.3.1; MACE 0.3.16; ASE 3.30", "calculation": "a look by learned potentials", "values": {"volume": 22.55}, "minus_measured": {"volume": 0.3}, "vCPU_hours": 0.22, "longest_run": "The learned potentials MACE-MPA-0, PET-OMat and PET-OMATPES, relaxation in each (36 atoms): 36 s on 4 vCPUs (AMD EPYC)", "time_is_shared_with": ["PET-OMat", "MACE-MPA-0"]}], "the local density approximation": [{"method": "LDA", "program": "our DFT code", "values": {"volume": 21.23, "a": 6.958, "b": 4.435, "c": 5.504}, "minus_measured": {"volume": -1.02, "a": -0.206, "b": -0.023, "c": -0.07}, "volume_above_measured_percent": -4.6, "magnetic_order": "antiferromagnetic, undecided", "vCPU_hours": 1.4, "longest_run": "Our DFT code, LDA single point with band energies (16 atoms, 280 k-points, bands at 216 k-points, spin-polarised): 62 s on 16 vCPUs (AMD EPYC)"}], "GGAs": [{"method": "AM05", "program": "VASP 6.6.1", "values": {"volume": 21.87, "a": 7.04, "b": 4.474, "c": 5.555}, "minus_measured": {"volume": -0.38, "a": -0.124, "b": 0.016, "c": -0.019}, "volume_above_measured_percent": -1.7, "magnetic_order": "ferromagnetic, undecided"}, {"method": "BLYP", "program": "our DFT code", "values": {"volume": 24.22, "a": 7.411, "b": 4.537, "c": 5.763}, "minus_measured": {"volume": 1.97, "a": 0.247, "b": 0.079, "c": 0.189}, "volume_above_measured_percent": 8.9, "magnetic_order": "antiferromagnetic, undecided", "vCPU_hours": 1.2, "longest_run": "Our DFT code, BLYP single point (8 atoms, 480 k-points, spin-polarised): 43 s on 4 vCPUs (AMD EPYC)"}, {"method": "PBE", "program": "VASP 6.6.1", "values": {"volume": 22.99, "a": 7.179, "b": 4.531, "c": 5.653}, "minus_measured": {"volume": 0.74, "a": 0.015, "b": 0.073, "c": 0.079}, "volume_above_measured_percent": 3.3, "magnetic_order": "ferromagnetic, undecided"}, {"method": "PBE", "program": "our DFT code", "values": {"volume": 22.94, "a": 7.155, "b": 4.547, "c": 5.64}, "minus_measured": {"volume": 0.69, "a": -0.009, "b": 0.089, "c": 0.066}, "volume_above_measured_percent": 3.1, "magnetic_order": "antiferromagnetic, undecided", "vCPU_hours": 1.4, "longest_run": "Our DFT code, PBE single point (8 atoms, 480 k-points, spin-polarised): 54 s on 4 vCPUs (AMD EPYC)"}, {"method": "PBEsol", "program": "our DFT code", "values": {"volume": 21.85, "a": 7.012, "b": 4.492, "c": 5.549}, "minus_measured": {"volume": -0.4, "a": -0.152, "b": 0.034, "c": -0.025}, "volume_above_measured_percent": -1.8, "magnetic_order": "antiferromagnetic, undecided", "vCPU_hours": 1.2, "longest_run": "Our DFT code, PBEsol relaxation (8 atoms, 480 k-points, spin-polarised, 4 steps): 46 s on 16 vCPUs (AMD EPYC)"}, {"method": "PBEsol", "program": "VASP 6.6.1", "values": {"volume": 21.88, "a": 7.047, "b": 4.47, "c": 5.557}, "minus_measured": {"volume": -0.37, "a": -0.117, "b": 0.012, "c": -0.017}, "volume_above_measured_percent": -1.7, "magnetic_order": "ferromagnetic, undecided"}, {"method": "revPBE", "program": "our DFT code", "values": {"volume": 23.44, "a": 7.247, "b": 4.553, "c": 5.682}, "minus_measured": {"volume": 1.19, "a": 0.083, "b": 0.095, "c": 0.108}, "volume_above_measured_percent": 5.3, "magnetic_order": "ferromagnetic, undecided", "vCPU_hours": 1.6, "longest_run": "Our DFT code, revPBE single point with band energies (8 atoms, 576 k-points, bands at 220 k-points, spin-polarised): 58 s on 16 vCPUs (Intel Xeon)"}, {"method": "RPBE", "program": "our DFT code", "values": {"volume": 23.62, "a": 7.269, "b": 4.563, "c": 5.697}, "minus_measured": {"volume": 1.37, "a": 0.105, "b": 0.105, "c": 0.123}, "volume_above_measured_percent": 6.2, "magnetic_order": "ferromagnetic, undecided", "vCPU_hours": 1.1, "longest_run": "Our DFT code, RPBE single point (8 atoms, 576 k-points, spin-polarised): 37 s on 16 vCPUs (AMD EPYC)"}], "GGAs with dispersion forces": [{"method": "BEEF-vdW", "program": "VASP 6.6.1", "values": {"volume": 23.52, "a": 7.216, "b": 4.577, "c": 5.696}, "minus_measured": {"volume": 1.27, "a": 0.052, "b": 0.119, "c": 0.122}, "volume_above_measured_percent": 5.7, "magnetic_order": "ferromagnetic, undecided"}, {"method": "optB86b-vdW", "program": "VASP 6.6.1", "values": {"volume": 22.35, "a": 7.102, "b": 4.497, "c": 5.599}, "minus_measured": {"volume": 0.1, "a": -0.062, "b": 0.039, "c": 0.025}, "volume_above_measured_percent": 0.5, "magnetic_order": "ferromagnetic, undecided"}, {"method": "optB88-vdW", "program": "VASP 6.6.1", "values": {"volume": 22.8, "a": 7.168, "b": 4.51, "c": 5.643}, "minus_measured": {"volume": 0.55, "a": 0.004, "b": 0.052, "c": 0.069}, "volume_above_measured_percent": 2.5, "magnetic_order": "ferromagnetic, undecided"}, {"method": "PBE+D3", "program": "our DFT code", "values": {"volume": 21.97, "a": 6.993, "b": 4.517, "c": 5.564}, "minus_measured": {"volume": -0.28, "a": -0.171, "b": 0.059, "c": -0.01}, "volume_above_measured_percent": -1.3, "magnetic_order": "antiferromagnetic, undecided", "vCPU_hours": 1.3, "longest_run": "Our DFT code, PBE+D3 relaxation (8 atoms, 480 k-points, spin-polarised, 4 steps): 57 s on 16 vCPUs (Intel Xeon)"}, {"method": "rev-vdW-DF2", "program": "VASP 6.6.1", "values": {"volume": 22.45, "a": 7.123, "b": 4.496, "c": 5.608}, "minus_measured": {"volume": 0.2, "a": -0.041, "b": 0.038, "c": 0.034}, "volume_above_measured_percent": 0.9, "magnetic_order": "ferromagnetic, undecided"}, {"method": "revPBE+D3", "program": "our DFT code", "values": {"volume": 21.6, "a": 6.918, "b": 4.51, "c": 5.537}, "minus_measured": {"volume": -0.65, "a": -0.246, "b": 0.052, "c": -0.037}, "volume_above_measured_percent": -2.9, "magnetic_order": "antiferromagnetic, undecided", "vCPU_hours": 1.2, "longest_run": "Our DFT code, revPBE+D3 single point (8 atoms, 480 k-points, spin-polarised): 50 s on 4 vCPUs (AMD EPYC)"}, {"method": "rVV10", "program": "VASP 6.6.1", "values": {"volume": 23.44, "a": 7.213, "b": 4.568, "c": 5.691}, "minus_measured": {"volume": 1.19, "a": 0.049, "b": 0.11, "c": 0.117}, "volume_above_measured_percent": 5.3, "magnetic_order": "ferromagnetic, undecided"}, {"method": "vdW-DF-cx", "program": "VASP 6.6.1", "values": {"volume": 22.01, "a": 7.05, "b": 4.484, "c": 5.571}, "minus_measured": {"volume": -0.24, "a": -0.114, "b": 0.026, "c": -0.003}, "volume_above_measured_percent": -1.1, "magnetic_order": "ferromagnetic, undecided"}, {"method": "vdW-DF2", "program": "VASP 6.6.1", "values": {"volume": 25.15, "a": 7.489, "b": 4.582, "c": 5.864}, "minus_measured": {"volume": 2.9, "a": 0.325, "b": 0.124, "c": 0.29}, "volume_above_measured_percent": 13.0, "magnetic_order": "antiferromagnetic, undecided"}, {"method": "vdW-DF3-opt2", "program": "VASP 6.6.1", "values": {"volume": 22.36, "a": 7.109, "b": 4.493, "c": 5.6}, "minus_measured": {"volume": 0.11, "a": -0.055, "b": 0.035, "c": 0.026}, "volume_above_measured_percent": 0.5, "magnetic_order": "ferromagnetic, undecided"}], "meta-GGAs": [{"method": "LAK", "program": "VASP 6.6.1", "values": {"volume": 23.82, "a": 7.302, "b": 4.569, "c": 5.711}, "minus_measured": {"volume": 1.57, "a": 0.138, "b": 0.111, "c": 0.137}, "volume_above_measured_percent": 7.0, "magnetic_order": "ferromagnetic"}, {"method": "r²SCAN", "program": "our DFT code", "values": {"volume": 22.61, "a": 7.174, "b": 4.492, "c": 5.612}, "minus_measured": {"volume": 0.36, "a": 0.01, "b": 0.034, "c": 0.038}, "volume_above_measured_percent": 1.6, "magnetic_order": "ferromagnetic", "vCPU_hours": 2.4, "longest_run": "Our DFT code, r²SCAN single point (16 atoms, 96 k-points, spin-polarised, light settings): 81 s on 16 vCPUs (Intel Xeon)"}, {"method": "r²SCAN", "program": "VASP 6.6.1", "values": {"volume": 22.59, "a": 7.17, "b": 4.497, "c": 5.604}, "minus_measured": {"volume": 0.34, "a": 0.006, "b": 0.039, "c": 0.03}, "volume_above_measured_percent": 1.5, "magnetic_order": "ferromagnetic"}, {"method": "r²SCAN", "program": "ABINIT 10.8.3", "values": {"volume": 22.77, "a": 7.192, "b": 4.505, "c": 5.621}, "minus_measured": {"volume": 0.52, "a": 0.028, "b": 0.047, "c": 0.047}, "volume_above_measured_percent": 2.3, "magnetic_order": "ferromagnetic, undecided"}, {"method": "r²SCAN+D3", "program": "our DFT code", "values": {"volume": 22.19, "a": 7.105, "b": 4.477, "c": 5.581}, "minus_measured": {"volume": -0.06, "a": -0.059, "b": 0.019, "c": 0.007}, "volume_above_measured_percent": -0.3, "magnetic_order": "ferromagnetic, undecided", "vCPU_hours": 1.9, "longest_run": "Our DFT code, r²SCAN+D3 single point (16 atoms, 96 k-points, spin-polarised, light settings): 54 s on 16 vCPUs (Intel Xeon)"}, {"method": "r²SCAN+D4", "program": "our DFT code", "values": {"volume": 22.38, "a": 7.139, "b": 4.483, "c": 5.595}, "minus_measured": {"volume": 0.13, "a": -0.025, "b": 0.025, "c": 0.021}, "volume_above_measured_percent": 0.6, "magnetic_order": "ferromagnetic, undecided", "vCPU_hours": 1.5, "longest_run": "Our DFT code, r²SCAN+D4 relaxation (8 atoms, 480 k-points, spin-polarised, 4 steps): 47 s on 16 vCPUs (Intel Xeon)"}, {"method": "r²SCAN+rVV10", "program": "our DFT code", "values": {"volume": 22.26, "a": 7.118, "b": 4.479, "c": 5.586}, "minus_measured": {"volume": 0.01, "a": -0.046, "b": 0.021, "c": 0.012}, "volume_above_measured_percent": 0.0, "magnetic_order": "ferromagnetic, undecided", "vCPU_hours": 1.6, "longest_run": "Our DFT code, r²SCAN+rVV10 relaxation (8 atoms, 480 k-points, spin-polarised, 4 steps): 57 s on 16 vCPUs (AMD EPYC)"}], "hybrid functionals": [{"method": "B3LYP", "program": "our DFT code", "values": {"volume": 23.7, "a": 7.243, "b": 4.603, "c": 5.686}, "minus_measured": {"volume": 1.45, "a": 0.079, "b": 0.145, "c": 0.112}, "volume_above_measured_percent": 6.5, "magnetic_order": "ferromagnetic, undecided", "vCPU_hours": 15, "longest_run": "Our DFT code, B3LYP relaxation (8 atoms, 90 k-points, spin-polarised, 6 steps): 21 min on 16 vCPUs (AMD EPYC)"}, {"method": "HSE06", "program": "our DFT code", "values": {"volume": 22.75, "a": 7.122, "b": 4.562, "c": 5.6}, "minus_measured": {"volume": 0.5, "a": -0.042, "b": 0.104, "c": 0.026}, "volume_above_measured_percent": 2.2, "magnetic_order": "ferromagnetic, undecided", "vCPU_hours": 12, "longest_run": "Our DFT code, HSE06 relaxation (8 atoms, 90 k-points, spin-polarised, 5 steps): 17 min on 16 vCPUs (AMD EPYC)"}, {"method": "HSE06+D3", "program": "our DFT code", "values": {"volume": 21.42, "a": 6.912, "b": 4.5, "c": 5.511}, "minus_measured": {"volume": -0.83, "a": -0.252, "b": 0.042, "c": -0.063}, "volume_above_measured_percent": -3.7, "magnetic_order": "ferromagnetic, undecided", "vCPU_hours": 16, "longest_run": "Our DFT code, HSE06+D3 relaxation (8 atoms, 90 k-points, spin-polarised, 7 steps): 25 min on 16 vCPUs (Intel Xeon)"}, {"method": "HSEsol", "program": "our DFT code", "values": {"volume": 22.06, "a": 7.039, "b": 4.52, "c": 5.546}, "minus_measured": {"volume": -0.19, "a": -0.125, "b": 0.062, "c": -0.028}, "volume_above_measured_percent": -0.9, "magnetic_order": "ferromagnetic, undecided", "vCPU_hours": 12, "longest_run": "Our DFT code, HSEsol relaxation (8 atoms, 90 k-points, spin-polarised, 6 steps): 18 min on 16 vCPUs (Intel Xeon)"}, {"method": "PBE0", "program": "our DFT code", "values": {"volume": 22.77, "a": 7.116, "b": 4.574, "c": 5.598}, "minus_measured": {"volume": 0.52, "a": -0.048, "b": 0.116, "c": 0.024}, "volume_above_measured_percent": 2.3, "magnetic_order": "ferromagnetic, undecided", "vCPU_hours": 15, "longest_run": "Our DFT code, PBE0 relaxation (8 atoms, 90 k-points, spin-polarised, 5 steps): 15 min on 16 vCPUs (AMD EPYC)"}, {"method": "r²SCAN0", "program": "our DFT code", "values": {"volume": 22.64, "a": 7.141, "b": 4.534, "c": 5.595}, "minus_measured": {"volume": 0.39, "a": -0.023, "b": 0.076, "c": 0.021}, "volume_above_measured_percent": 1.7, "magnetic_order": "ferromagnetic, undecided", "vCPU_hours": 14, "longest_run": "Our DFT code, r²SCAN0 relaxation (8 atoms, 90 k-points, spin-polarised, 5 steps): 15 min on 16 vCPUs (AMD EPYC)"}, {"method": "r²SCANh", "program": "our DFT code", "values": {"volume": 22.59, "a": 7.136, "b": 4.53, "c": 5.59}, "minus_measured": {"volume": 0.34, "a": -0.028, "b": 0.072, "c": 0.016}, "volume_above_measured_percent": 1.5, "magnetic_order": "ferromagnetic, undecided", "vCPU_hours": 12, "longest_run": "Our DFT code, r²SCANh relaxation (8 atoms, 90 k-points, spin-polarised, 4 steps): 12 min on 16 vCPUs (Intel Xeon)"}]}, "without_a_value": [{"methods": ["SCAN in VASP"], "why": "Our set-up doesn't run it."}, {"methods": ["revTPSS in VASP"], "why": "Our set-up doesn't run it."}, {"methods": ["MS2 in VASP"], "why": "Our set-up doesn't run it."}, {"methods": ["r²SCAN-L in VASP"], "why": "Our set-up doesn't run it."}, {"methods": ["OFR2 in VASP"], "why": "Our set-up doesn't run it."}]}